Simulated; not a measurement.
{"formula": "Pb3(B3O7)(NO3)", "space_group": "Pnma", "property": "cell", "units": {"volume": "Å³ per atom", "a": "Å", "b": "Å", "c": "Å"}, "notes": ["The measured volume is a single paper's, mostly at room temperature, and other papers' can differ from it by 1 or 2%.", "A calculated cell leaves out zero-point and thermal expansion, unless its method names them.", "The starting structure is a measured one from the Crystallography Open Database, with 68 atoms in the primitive cell.", "A method without structure_from relaxed the crystal itself. Its time sums all of its runs on this crystal, with any search of magnetic orders. A method with structure_from starts from that ground state, whose runs its time leaves out, and so does one with relaxed_again_from, which then relaxes the crystal by its own method. Runs on elements and free atoms, which many crystals share, are mostly left out too. Machines differ, so like runs' times can differ severalfold. K-points are counted before symmetry."], "measured": [{"quantity": "volume", "value": 13.46, "conditions": "at an unlisted temperature", "source": "Song et al., Inorganic Chemistry, 2013; COD 4335616"}, {"quantity": "a", "value": 10.348, "conditions": "at an unlisted temperature", "source": "Song et al., Inorganic Chemistry, 2013; COD 4335616"}, {"quantity": "b", "value": 7.891, "conditions": "at an unlisted temperature", "source": "Song et al., Inorganic Chemistry, 2013; COD 4335616"}, {"quantity": "c", "value": 11.212, "conditions": "at an unlisted temperature", "source": "Song et al., Inorganic Chemistry, 2013; COD 4335616"}], "calculated": {"the local density approximation": [{"method": "LDA", "program": "our DFT code", "values": {"volume": 12.79, "a": 10.141, "b": 7.946, "c": 10.793}, "minus_measured": {"volume": -0.67, "a": -0.207, "b": 0.055, "c": -0.419}, "volume_above_measured_percent": -5.0, "vCPU_hours": 0.67, "longest_run": "Our DFT code, LDA relaxation (68 atoms, 12 k-points, 11 steps): 35 s on 16 vCPUs (Intel Xeon)"}], "GGAs": [{"method": "AM05", "program": "VASP 6.6.1", "values": {"volume": 14.09, "a": 10.558, "b": 8.146, "c": 11.143}, "minus_measured": {"volume": 0.63, "a": 0.21, "b": 0.255, "c": -0.069}, "volume_above_measured_percent": 4.7}, {"method": "BLYP", "program": "our DFT code", "caution": "Some of these results are doubtful; see the notes after them.", "values": {"volume": 15.4, "a": 10.908, "b": 8.352, "c": 11.493}, "minus_measured": {"volume": 1.94, "a": 0.56, "b": 0.461, "c": 0.281}, "volume_above_measured_percent": 14.4, "vCPU_hours": 0.77, "longest_run": "Our DFT code, BLYP relaxation (68 atoms, 12 k-points, 12 steps): 59 s on 16 vCPUs (Intel Xeon)", "notes_on_the_results": {"notes": ["Its relaxation moved far from the starting structure, so its bonding may differ from the real crystal's."]}}, {"method": "PBE", "program": "VASP 6.6.1", "values": {"volume": 14.6, "a": 10.696, "b": 8.221, "c": 11.294}, "minus_measured": {"volume": 1.14, "a": 0.348, "b": 0.33, "c": 0.082}, "volume_above_measured_percent": 8.5}, {"method": "PBE", "program": "our DFT code", "values": {"volume": 14.58, "a": 10.685, "b": 8.216, "c": 11.294}, "minus_measured": {"volume": 1.12, "a": 0.337, "b": 0.325, "c": 0.082}, "volume_above_measured_percent": 8.3, "vCPU_hours": 0.65, "longest_run": "Our DFT code, PBE relaxation (68 atoms, 12 k-points, 14 steps): 39 s on 16 vCPUs (AMD EPYC)"}, {"method": "PBEsol", "program": "our DFT code", "values": {"volume": 13.59, "a": 10.398, "b": 8.067, "c": 11.016}, "minus_measured": {"volume": 0.13, "a": 0.05, "b": 0.176, "c": -0.196}, "volume_above_measured_percent": 0.9, "vCPU_hours": 0.69, "longest_run": "Our DFT code, PBEsol relaxation (68 atoms, 12 k-points, 13 steps): 45 s on 16 vCPUs (Intel Xeon)"}, {"method": "PBEsol", "program": "VASP 6.6.1", "values": {"volume": 13.61, "a": 10.406, "b": 8.072, "c": 11.019}, "minus_measured": {"volume": 0.15, "a": 0.058, "b": 0.181, "c": -0.193}, "volume_above_measured_percent": 1.1}, {"method": "revPBE", "program": "our DFT code", "caution": "Some of these results are doubtful; see the notes after them.", "values": {"volume": 15.46, "a": 10.903, "b": 8.336, "c": 11.57}, "minus_measured": {"volume": 2.0, "a": 0.555, "b": 0.445, "c": 0.358}, "volume_above_measured_percent": 14.8, "vCPU_hours": 0.64, "longest_run": "Our DFT code, revPBE relaxation (68 atoms, 12 k-points, 13 steps): 36 s on 16 vCPUs (AMD EPYC)", "notes_on_the_results": {"notes": ["Its relaxation moved far from the starting structure, so its bonding may differ from the real crystal's."]}}, {"method": "RPBE", "program": "our DFT code", "caution": "Some of these results are doubtful; see the notes after them.", "values": {"volume": 15.73, "a": 10.934, "b": 8.355, "c": 11.71}, "minus_measured": {"volume": 2.27, "a": 0.586, "b": 0.464, "c": 0.498}, "volume_above_measured_percent": 16.8, "vCPU_hours": 0.67, "longest_run": "Our DFT code, RPBE relaxation (68 atoms, 12 k-points, 13 steps): 33 s on 16 vCPUs (AMD EPYC)", "notes_on_the_results": {"notes": ["Its relaxation moved far from the starting structure, so its bonding may differ from the real crystal's."]}}], "GGAs with dispersion forces": [{"method": "BEEF-vdW", "program": "VASP 6.6.1", "values": {"volume": 14.78, "a": 10.694, "b": 8.223, "c": 11.431}, "minus_measured": {"volume": 1.32, "a": 0.346, "b": 0.332, "c": 0.219}, "volume_above_measured_percent": 9.8}, {"method": "optB86b-vdW", "program": "VASP 6.6.1", "values": {"volume": 13.59, "a": 10.365, "b": 8.044, "c": 11.08}, "minus_measured": {"volume": 0.13, "a": 0.017, "b": 0.153, "c": -0.132}, "volume_above_measured_percent": 0.9}, {"method": "optB88-vdW", "program": "VASP 6.6.1", "values": {"volume": 13.73, "a": 10.406, "b": 8.067, "c": 11.119}, "minus_measured": {"volume": 0.27, "a": 0.058, "b": 0.176, "c": -0.093}, "volume_above_measured_percent": 2.0}, {"method": "PBE+D3", "program": "our DFT code", "values": {"volume": 13.83, "a": 10.444, "b": 8.089, "c": 11.128}, "minus_measured": {"volume": 0.37, "a": 0.096, "b": 0.198, "c": -0.084}, "volume_above_measured_percent": 2.7, "vCPU_hours": 0.8, "longest_run": "Our DFT code, PBE+D3 single point (68 atoms, 12 k-points, spin-polarised): 48 s on 16 vCPUs (Intel Xeon)"}, {"method": "rev-vdW-DF2", "program": "VASP 6.6.1", "values": {"volume": 13.7, "a": 10.399, "b": 8.066, "c": 11.108}, "minus_measured": {"volume": 0.24, "a": 0.051, "b": 0.175, "c": -0.104}, "volume_above_measured_percent": 1.8}, {"method": "revPBE+D3", "program": "our DFT code", "caution": "Some of these results are doubtful; see the notes after them.", "values": {"volume": 13.89, "a": 10.436, "b": 8.092, "c": 11.185}, "minus_measured": {"volume": 0.43, "a": 0.088, "b": 0.201, "c": -0.027}, "volume_above_measured_percent": 3.2, "vCPU_hours": 1.0, "longest_run": "Our DFT code, revPBE+D3 relaxation (68 atoms, 12 k-points, 12 steps): 76 s on 16 vCPUs (AMD EPYC)", "notes_on_the_results": {"notes": ["D3's coefficients change steeply with this crystal's size, which may have given it a false cell, energy, modulus or magnetic order."]}}, {"method": "rVV10", "program": "VASP 6.6.1", "values": {"volume": 13.84, "a": 10.447, "b": 8.1, "c": 11.124}, "minus_measured": {"volume": 0.38, "a": 0.099, "b": 0.209, "c": -0.088}, "volume_above_measured_percent": 2.8}, {"method": "vdW-DF-cx", "program": "VASP 6.6.1", "values": {"volume": 13.5, "a": 10.346, "b": 8.038, "c": 11.038}, "minus_measured": {"volume": 0.04, "a": -0.002, "b": 0.147, "c": -0.174}, "volume_above_measured_percent": 0.3}, {"method": "vdW-DF2", "program": "VASP 6.6.1", "values": {"volume": 14.8, "a": 10.706, "b": 8.243, "c": 11.405}, "minus_measured": {"volume": 1.34, "a": 0.358, "b": 0.352, "c": 0.193}, "volume_above_measured_percent": 9.9}, {"method": "vdW-DF3-opt2", "program": "VASP 6.6.1", "values": {"volume": 13.56, "a": 10.357, "b": 8.045, "c": 11.07}, "minus_measured": {"volume": 0.1, "a": 0.009, "b": 0.154, "c": -0.142}, "volume_above_measured_percent": 0.7}], "meta-GGAs": [{"method": "LAK", "program": "VASP 6.6.1", "values": {"volume": 13.97, "a": 10.434, "b": 8.027, "c": 11.338}, "minus_measured": {"volume": 0.51, "a": 0.086, "b": 0.136, "c": 0.126}, "volume_above_measured_percent": 3.7}, {"method": "MS2", "program": "VASP 6.6.1", "values": {"volume": 13.57, "a": 10.389, "b": 8.008, "c": 11.091}, "minus_measured": {"volume": 0.11, "a": 0.041, "b": 0.117, "c": -0.121}, "volume_above_measured_percent": 0.8}, {"method": "revTPSS", "program": "VASP 6.6.1", "values": {"volume": 13.86, "a": 10.466, "b": 8.096, "c": 11.123}, "minus_measured": {"volume": 0.4, "a": 0.118, "b": 0.205, "c": -0.089}, "volume_above_measured_percent": 2.9}, {"method": "r²SCAN", "program": "our DFT code", "values": {"volume": 13.62, "a": 10.392, "b": 7.987, "c": 11.162}, "minus_measured": {"volume": 0.16, "a": 0.044, "b": 0.096, "c": -0.05}, "volume_above_measured_percent": 1.2, "vCPU_hours": 0.78, "longest_run": "Our DFT code, r²SCAN single point (68 atoms, 12 k-points, spin-polarised): 53 s on 16 vCPUs (Intel Xeon)"}, {"method": "r²SCAN", "program": "VASP 6.6.1", "values": {"volume": 13.64, "a": 10.4, "b": 7.993, "c": 11.163}, "minus_measured": {"volume": 0.18, "a": 0.052, "b": 0.102, "c": -0.049}, "volume_above_measured_percent": 1.3}, {"method": "r²SCAN+D3", "program": "our DFT code", "values": {"volume": 13.34, "a": 10.305, "b": 7.935, "c": 11.094}, "minus_measured": {"volume": -0.12, "a": -0.043, "b": 0.044, "c": -0.118}, "volume_above_measured_percent": -0.9, "vCPU_hours": 0.72, "longest_run": "Our DFT code, r²SCAN+D3 relaxation (68 atoms, 12 k-points, 10 steps): 58 s on 16 vCPUs (Intel Xeon)"}, {"method": "r²SCAN+D4", "program": "our DFT code", "values": {"volume": 13.41, "a": 10.317, "b": 7.951, "c": 11.115}, "minus_measured": {"volume": -0.05, "a": -0.031, "b": 0.06, "c": -0.097}, "volume_above_measured_percent": -0.4, "vCPU_hours": 0.96, "longest_run": "Our DFT code, r²SCAN+D4 relaxation (68 atoms, 12 k-points, 10 steps): 64 s on 16 vCPUs (AMD EPYC)"}, {"method": "r²SCAN+rVV10", "program": "our DFT code", "values": {"volume": 13.21, "a": 10.262, "b": 7.917, "c": 11.056}, "minus_measured": {"volume": -0.25, "a": -0.086, "b": 0.026, "c": -0.156}, "volume_above_measured_percent": -1.9, "vCPU_hours": 0.98, "longest_run": "Our DFT code, r²SCAN+rVV10 relaxation (68 atoms, 12 k-points, 11 steps): 59 s on 16 vCPUs (Intel Xeon)"}, {"method": "SCAN", "program": "VASP 6.6.1", "values": {"volume": 13.49, "a": 10.356, "b": 7.988, "c": 11.093}, "minus_measured": {"volume": 0.03, "a": 0.008, "b": 0.097, "c": -0.119}, "volume_above_measured_percent": 0.2}], "hybrid functionals": [{"method": "B3LYP", "program": "our DFT code", "values": {"volume": 14.67, "a": 10.698, "b": 8.177, "c": 11.406}, "minus_measured": {"volume": 1.21, "a": 0.35, "b": 0.286, "c": 0.194}, "volume_above_measured_percent": 9.0, "vCPU_hours": 2.6, "longest_run": "Our DFT code, B3LYP relaxation (68 atoms, 4 k-points, 10 steps): 1.8 min on 32 vCPUs (AMD EPYC)"}, {"method": "HSE06", "program": "our DFT code", "values": {"volume": 14.01, "a": 10.51, "b": 8.049, "c": 11.258}, "minus_measured": {"volume": 0.55, "a": 0.162, "b": 0.158, "c": 0.046}, "volume_above_measured_percent": 4.0, "vCPU_hours": 3.0, "longest_run": "Our DFT code, HSE06 relaxation (68 atoms, 4 k-points, 10 steps): 98 s on 32 vCPUs (AMD EPYC)"}, {"method": "HSE06", "program": "VASP 6.6.1", "values": {"volume": 13.99, "a": 10.516, "b": 8.062, "c": 11.224}, "minus_measured": {"volume": 0.53, "a": 0.168, "b": 0.171, "c": 0.012}, "volume_above_measured_percent": 3.9}, {"method": "HSE06+D3", "program": "our DFT code", "values": {"volume": 13.26, "a": 10.285, "b": 7.926, "c": 11.06}, "minus_measured": {"volume": -0.2, "a": -0.063, "b": 0.035, "c": -0.152}, "volume_above_measured_percent": -1.5, "vCPU_hours": 3.7, "longest_run": "Our DFT code, HSE06+D3 relaxation (68 atoms, 4 k-points, 9 steps): 6.3 min on 16 vCPUs (Intel Xeon)"}, {"method": "HSEsol", "program": "our DFT code", "values": {"volume": 13.32, "a": 10.32, "b": 7.947, "c": 11.045}, "minus_measured": {"volume": -0.14, "a": -0.028, "b": 0.056, "c": -0.167}, "volume_above_measured_percent": -1.1, "vCPU_hours": 8.7, "longest_run": "Our DFT code, HSEsol relaxation (68 atoms, 4 k-points, 9 steps): 11 min on 32 vCPUs (AMD EPYC)"}, {"method": "PBE0", "program": "our DFT code", "values": {"volume": 13.97, "a": 10.499, "b": 8.044, "c": 11.245}, "minus_measured": {"volume": 0.51, "a": 0.151, "b": 0.153, "c": 0.033}, "volume_above_measured_percent": 3.7, "vCPU_hours": 2.5, "longest_run": "Our DFT code, PBE0 relaxation (68 atoms, 4 k-points, 10 steps): 92 s on 32 vCPUs (AMD EPYC)"}, {"method": "r²SCAN0", "program": "our DFT code", "values": {"volume": 13.42, "a": 10.327, "b": 7.914, "c": 11.165}, "minus_measured": {"volume": -0.04, "a": -0.021, "b": 0.023, "c": -0.047}, "volume_above_measured_percent": -0.3, "vCPU_hours": 2.4, "longest_run": "Our DFT code, r²SCAN0 relaxation (68 atoms, 4 k-points, 9 steps): 2.0 min on 32 vCPUs (AMD EPYC)"}, {"method": "r²SCANh", "program": "our DFT code", "values": {"volume": 13.54, "a": 10.367, "b": 7.958, "c": 11.164}, "minus_measured": {"volume": 0.08, "a": 0.019, "b": 0.067, "c": -0.048}, "volume_above_measured_percent": 0.6, "vCPU_hours": 2.3, "longest_run": "Our DFT code, r²SCANh single point with band energies (68 atoms, 8 k-points, bands at 1 k-point): 76 s on 32 vCPUs (AMD EPYC)"}]}, "without_a_value": [{"methods": ["r²SCAN in ABINIT"], "why": "It gave no result. Our own script stopped ABINIT's run of band energies, because its log had been silent for 30 minutes. But ABINIT logs only the first k-point of such a run, so it was probably still working. That is listed as an error, though the stop was ours."}, {"methods": ["r²SCAN-L in VASP"], "why": "Our set-up doesn't run it."}, {"methods": ["OFR2 in VASP"], "why": "Our set-up doesn't run it."}]}